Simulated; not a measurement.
{"formula": "BeI2", "space_group": "I4_1/acd", "property": "cell", "units": {"volume": "Å³ per atom", "a": "Å", "c": "Å"}, "notes": ["The measured volume is a single paper's, mostly at room temperature, and other papers' can differ from it by 1 or 2%.", "A calculated cell leaves out zero-point and thermal expansion, unless its method names them.", "The starting structure is a measured one from the Crystallography Open Database, with 48 atoms in the primitive cell.", "A method without structure_from relaxed the crystal itself. Its time sums all of its runs on this crystal, with any search of magnetic orders. A method with structure_from starts from that ground state, whose runs its time leaves out, and so does one with relaxed_again_from, which then relaxes the crystal by its own method. Runs on elements and free atoms, which many crystals share, are mostly left out too. Machines differ, so like runs' times can differ severalfold. K-points are counted before symmetry."], "caution": "Some of these results are doubtful; see the notes after them.", "measured": [{"quantity": "volume", "value": 33.01, "conditions": "at an unlisted temperature", "source": "Zhurnal Neorganicheskoi Khimii 45, 1619, 2000; COD 1526855"}, {"quantity": "a", "value": 12.19, "conditions": "at an unlisted temperature", "source": "Zhurnal Neorganicheskoi Khimii 45, 1619, 2000; COD 1526855"}, {"quantity": "c", "value": 21.325, "conditions": "at an unlisted temperature", "source": "Zhurnal Neorganicheskoi Khimii 45, 1619, 2000; COD 1526855"}], "calculated": {"learned potentials": [{"method": "MACE-MPA-0 (a learned potential that was trained on PBE), at its own relaxed structure and not DFT's", "program": "UPET 0.3.1; MACE 0.3.16; ASE 3.30", "calculation": "a look by learned potentials", "values": {"volume": 40.24}, "minus_measured": {"volume": 7.23}, "vCPU_hours": 0.36, "longest_run": "The learned potentials MACE-MPA-0, PET-MAD, PET-OMat and PET-OMATPES, relaxation in each (48 atoms): 61 s on 4 vCPUs (AMD EPYC)", "time_is_shared_with": ["PET-MAD", "PET-OMat"]}, {"method": "PET-MAD (a learned potential that was trained on r²SCAN), at its own relaxed structure and not DFT's", "program": "UPET 0.3.1; MACE 0.3.16; ASE 3.30", "calculation": "a look by learned potentials", "values": {"volume": 34.46}, "minus_measured": {"volume": 1.45}, "vCPU_hours": 0.36, "longest_run": "The learned potentials MACE-MPA-0, PET-MAD, PET-OMat and PET-OMATPES, relaxation in each (48 atoms): 61 s on 4 vCPUs (AMD EPYC)", "time_is_shared_with": ["PET-OMat", "MACE-MPA-0"]}, {"method": "PET-OMat (a learned potential that was trained on PBE), at its own relaxed structure and not DFT's", "program": "UPET 0.3.1; MACE 0.3.16; ASE 3.30", "calculation": "a look by learned potentials", "values": {"volume": 38.37}, "minus_measured": {"volume": 5.36}, "vCPU_hours": 0.36, "longest_run": "The learned potentials MACE-MPA-0, PET-MAD, PET-OMat and PET-OMATPES, relaxation in each (48 atoms): 61 s on 4 vCPUs (AMD EPYC)", "time_is_shared_with": ["PET-MAD", "MACE-MPA-0"]}], "the local density approximation": [{"method": "LDA", "program": "our DFT code", "values": {"volume": 30.62, "a": 11.795, "c": 21.13}, "minus_measured": {"volume": -2.39, "a": -0.395, "c": -0.195}, "volume_above_measured_percent": -7.2, "vCPU_hours": 0.48, "longest_run": "Our DFT code, LDA single point (48 atoms, 2×2×2 k-mesh, spin-polarised): 2.1 min on 4 vCPUs (Intel Xeon)"}], "GGAs": [{"method": "AM05", "program": "VASP 6.6.1", "caution": "Some of these results are doubtful; see the notes after them.", "values": {"volume": 39.39, "a": 13.378, "c": 21.126}, "minus_measured": {"volume": 6.38, "a": 1.188, "c": -0.199}, "volume_above_measured_percent": 19.3}, {"method": "BLYP", "program": "our DFT code", "caution": "Some of these results are doubtful; see the notes after them.", "values": {"volume": 44.8, "a": 14.06, "c": 21.755}, "minus_measured": {"volume": 11.79, "a": 1.87, "c": 0.43}, "volume_above_measured_percent": 35.7, "vCPU_hours": 0.64, "longest_run": "Our DFT code, BLYP single point (48 atoms, 2×2×2 k-mesh, spin-polarised): 1.8 min on 4 vCPUs (Intel Xeon)"}, {"method": "PBE", "program": "VASP 6.6.1", "caution": "Some of these results are doubtful; see the notes after them.", "values": {"volume": 38.81, "a": 13.243, "c": 21.244}, "minus_measured": {"volume": 5.8, "a": 1.053, "c": -0.081}, "volume_above_measured_percent": 17.6}, {"method": "PBE", "program": "our DFT code", "caution": "Some of these results are doubtful; see the notes after them.", "values": {"volume": 38.75, "a": 13.233, "c": 21.244}, "minus_measured": {"volume": 5.74, "a": 1.043, "c": -0.081}, "volume_above_measured_percent": 17.4, "vCPU_hours": 0.71, "longest_run": "Our DFT code, PBE single point (48 atoms, 2×2×2 k-mesh, spin-polarised): 1.8 min on 4 vCPUs (Intel Xeon)"}, {"method": "PBEsol", "program": "our DFT code", "values": {"volume": 33.75, "a": 12.414, "c": 21.022}, "minus_measured": {"volume": 0.74, "a": 0.224, "c": -0.303}, "volume_above_measured_percent": 2.2, "vCPU_hours": 0.51, "longest_run": "Our DFT code, PBEsol single point (48 atoms, 2×2×2 k-mesh, spin-polarised): 2.2 min on 4 vCPUs (Intel Xeon)"}, {"method": "PBEsol", "program": "VASP 6.6.1", "values": {"volume": 33.82, "a": 12.415, "c": 21.068}, "minus_measured": {"volume": 0.81, "a": 0.225, "c": -0.257}, "volume_above_measured_percent": 2.5}, {"method": "revPBE", "program": "our DFT code", "caution": "Some of these results are doubtful; see the notes after them.", "values": {"volume": 44.42, "a": 14.064, "c": 21.559}, "minus_measured": {"volume": 11.41, "a": 1.874, "c": 0.234}, "volume_above_measured_percent": 34.6, "vCPU_hours": 0.65, "longest_run": "Our DFT code, revPBE single point (48 atoms, 2×2×2 k-mesh, spin-polarised): 2.2 min on 4 vCPUs (Intel Xeon)"}, {"method": "RPBE", "program": "our DFT code", "caution": "Some of these results are doubtful; see the notes after them.", "values": {"volume": 44.35, "a": 14.047, "c": 21.576}, "minus_measured": {"volume": 11.34, "a": 1.857, "c": 0.251}, "volume_above_measured_percent": 34.4, "vCPU_hours": 0.89, "longest_run": "Our DFT code, RPBE single point (48 atoms, 2×2×2 k-mesh, spin-polarised): 1.8 min on 4 vCPUs (Intel Xeon)"}], "GGAs with dispersion forces": [{"method": "BEEF-vdW", "program": "VASP 6.6.1", "values": {"volume": 37.27, "a": 12.978, "c": 21.245}, "minus_measured": {"volume": 4.26, "a": 0.788, "c": -0.08}, "volume_above_measured_percent": 12.9}, {"method": "optB86b-vdW", "program": "VASP 6.6.1", "values": {"volume": 32.56, "a": 12.054, "c": 21.516}, "minus_measured": {"volume": -0.45, "a": -0.136, "c": 0.191}, "volume_above_measured_percent": -1.3}, {"method": "optB88-vdW", "program": "VASP 6.6.1", "values": {"volume": 33.21, "a": 12.211, "c": 21.378}, "minus_measured": {"volume": 0.2, "a": 0.021, "c": 0.053}, "volume_above_measured_percent": 0.6}, {"method": "PBE+D3", "program": "our DFT code", "values": {"volume": 32.18, "a": 12.037, "c": 21.319}, "minus_measured": {"volume": -0.83, "a": -0.153, "c": -0.006}, "volume_above_measured_percent": -2.5, "vCPU_hours": 0.52, "longest_run": "Our DFT code, PBE+D3 single point (48 atoms, 2×2×2 k-mesh, spin-polarised): 2.2 min on 4 vCPUs (Intel Xeon)"}, {"method": "rev-vdW-DF2", "program": "VASP 6.6.1", "values": {"volume": 32.64, "a": 12.072, "c": 21.503}, "minus_measured": {"volume": -0.37, "a": -0.118, "c": 0.178}, "volume_above_measured_percent": -1.1}, {"method": "revPBE+D3", "program": "our DFT code", "values": {"volume": 30.88, "a": 11.718, "c": 21.589}, "minus_measured": {"volume": -2.13, "a": -0.472, "c": 0.264}, "volume_above_measured_percent": -6.4, "vCPU_hours": 0.5, "longest_run": "Our DFT code, revPBE+D3 single point (48 atoms, 2×2×2 k-mesh, spin-polarised): 1.8 min on 4 vCPUs (Intel Xeon)"}, {"method": "rVV10", "program": "VASP 6.6.1", "values": {"volume": 33.2, "a": 12.173, "c": 21.506}, "minus_measured": {"volume": 0.19, "a": -0.017, "c": 0.181}, "volume_above_measured_percent": 0.6}, {"method": "vdW-DF-cx", "program": "VASP 6.6.1", "values": {"volume": 32.59, "a": 12.089, "c": 21.411}, "minus_measured": {"volume": -0.42, "a": -0.101, "c": 0.086}, "volume_above_measured_percent": -1.3}, {"method": "vdW-DF2", "program": "VASP 6.6.1", "values": {"volume": 36.14, "a": 12.615, "c": 21.804}, "minus_measured": {"volume": 3.13, "a": 0.425, "c": 0.479}, "volume_above_measured_percent": 9.5}, {"method": "vdW-DF3-opt2", "program": "VASP 6.6.1", "values": {"volume": 32.02, "a": 11.934, "c": 21.581}, "minus_measured": {"volume": -0.99, "a": -0.256, "c": 0.256}, "volume_above_measured_percent": -3.0}], "meta-GGAs": [{"method": "LAK", "program": "VASP 6.6.1", "values": {"volume": 35.17, "a": 12.536, "c": 21.485}, "minus_measured": {"volume": 2.16, "a": 0.346, "c": 0.16}, "volume_above_measured_percent": 6.6}, {"method": "MS2", "program": "VASP 6.6.1", "values": {"volume": 36.19, "a": 12.854, "c": 21.027}, "minus_measured": {"volume": 3.18, "a": 0.664, "c": -0.298}, "volume_above_measured_percent": 9.6}, {"method": "OFR2", "program": "VASP 6.6.1", "values": {"volume": 33.09, "a": 12.231, "c": 21.233}, "minus_measured": {"volume": 0.08, "a": 0.041, "c": -0.092}, "volume_above_measured_percent": 0.2}, {"method": "revTPSS", "program": "VASP 6.6.1", "caution": "Some of these results are doubtful; see the notes after them.", "values": {"volume": 38.68, "a": 13.225, "c": 21.229}, "minus_measured": {"volume": 5.67, "a": 1.035, "c": -0.096}, "volume_above_measured_percent": 17.2}, {"method": "r²SCAN", "program": "our DFT code", "values": {"volume": 35.68, "a": 12.701, "c": 21.232}, "minus_measured": {"volume": 2.67, "a": 0.511, "c": -0.093}, "volume_above_measured_percent": 8.1, "vCPU_hours": 0.62, "longest_run": "Our DFT code, r²SCAN single point (48 atoms, 9 k-points): 51 s on 4 vCPUs (Intel Xeon)"}, {"method": "r²SCAN", "program": "VASP 6.6.1", "values": {"volume": 35.73, "a": 12.711, "c": 21.226}, "minus_measured": {"volume": 2.72, "a": 0.521, "c": -0.099}, "volume_above_measured_percent": 8.2}, {"method": "r²SCAN", "program": "ABINIT 10.8.3", "values": {"volume": 35.66, "a": 12.694, "c": 21.245}, "minus_measured": {"volume": 2.65, "a": 0.504, "c": -0.08}, "volume_above_measured_percent": 8.0}, {"method": "r²SCAN+D3", "program": "our DFT code", "values": {"volume": 33.33, "a": 12.249, "c": 21.326}, "minus_measured": {"volume": 0.32, "a": 0.059, "c": 0.001}, "volume_above_measured_percent": 1.0, "vCPU_hours": 0.53, "longest_run": "Our DFT code, r²SCAN+D3 single point (48 atoms, 2×2×2 k-mesh, spin-polarised): 26 s on 16 vCPUs (AMD EPYC)"}, {"method": "r²SCAN+D4", "program": "our DFT code", "values": {"volume": 33.95, "a": 12.379, "c": 21.269}, "minus_measured": {"volume": 0.94, "a": 0.189, "c": -0.056}, "volume_above_measured_percent": 2.9, "vCPU_hours": 0.44, "longest_run": "Our DFT code, r²SCAN+D4 relaxation (48 atoms, 2×2×2 k-mesh, 5 steps): 24 s on 16 vCPUs (AMD EPYC)"}, {"method": "r²SCAN+rVV10", "program": "our DFT code", "values": {"volume": 32.96, "a": 12.158, "c": 21.407}, "minus_measured": {"volume": -0.05, "a": -0.032, "c": 0.082}, "volume_above_measured_percent": -0.1, "vCPU_hours": 0.57, "longest_run": "Our DFT code, r²SCAN+rVV10 relaxation (48 atoms, 2×2×2 k-mesh, 5 steps): 26 s on 16 vCPUs (AMD EPYC)"}, {"method": "r²SCAN-L", "program": "VASP 6.6.1", "values": {"volume": 35.26, "a": 12.639, "c": 21.19}, "minus_measured": {"volume": 2.25, "a": 0.449, "c": -0.135}, "volume_above_measured_percent": 6.8}, {"method": "SCAN", "program": "VASP 6.6.1", "values": {"volume": 35.02, "a": 12.603, "c": 21.169}, "minus_measured": {"volume": 2.01, "a": 0.413, "c": -0.156}, "volume_above_measured_percent": 6.1}], "hybrid functionals": [{"method": "B3LYP", "program": "our DFT code", "caution": "Some of these results are doubtful; see the notes after them.", "values": {"volume": 41.9, "a": 13.671, "c": 21.52}, "minus_measured": {"volume": 8.89, "a": 1.481, "c": 0.195}, "volume_above_measured_percent": 26.9, "vCPU_hours": 3.4, "longest_run": "Our DFT code, B3LYP relaxation (48 atoms, 4 k-points, 6 steps): 2.2 min on 32 vCPUs (AMD EPYC)"}, {"method": "HSE06", "program": "our DFT code", "caution": "Some of these results are doubtful; see the notes after them.", "values": {"volume": 37.66, "a": 13.085, "c": 21.118}, "minus_measured": {"volume": 4.65, "a": 0.895, "c": -0.207}, "volume_above_measured_percent": 14.1, "vCPU_hours": 3.2, "longest_run": "Our DFT code, HSE06 relaxation (48 atoms, 4 k-points, 5 steps): 2.3 min on 32 vCPUs (Intel Xeon)"}, {"method": "HSE06", "program": "VASP 6.6.1", "caution": "Some of these results are doubtful; see the notes after them.", "values": {"volume": 37.7, "a": 13.096, "c": 21.102}, "minus_measured": {"volume": 4.69, "a": 0.906, "c": -0.223}, "volume_above_measured_percent": 14.2}, {"method": "HSE06+D3", "program": "our DFT code", "values": {"volume": 31.04, "a": 11.877, "c": 21.127}, "minus_measured": {"volume": -1.97, "a": -0.313, "c": -0.198}, "volume_above_measured_percent": -6.0, "vCPU_hours": 2.0, "longest_run": "Our DFT code, HSE06+D3 relaxation (48 atoms, 4 k-points, 5 steps): 86 s on 32 vCPUs (AMD EPYC)"}, {"method": "HSEsol", "program": "our DFT code", "values": {"volume": 34.29, "a": 12.536, "c": 20.946}, "minus_measured": {"volume": 1.28, "a": 0.346, "c": -0.379}, "volume_above_measured_percent": 3.9, "vCPU_hours": 80, "longest_run": "Our DFT code, HSEsol relaxation (48 atoms, 4 k-points, 5 steps): 2.3 h on 32 vCPUs (Intel Xeon)"}, {"method": "PBE0", "program": "our DFT code", "caution": "Some of these results are doubtful; see the notes after them.", "values": {"volume": 37.62, "a": 13.077, "c": 21.115}, "minus_measured": {"volume": 4.61, "a": 0.887, "c": -0.21}, "volume_above_measured_percent": 14.0, "vCPU_hours": 2.4, "longest_run": "Our DFT code, PBE0 relaxation (48 atoms, 4 k-points, 5 steps): 1.9 min on 32 vCPUs (AMD EPYC)"}, {"method": "r²SCAN0", "program": "our DFT code", "values": {"volume": 35.41, "a": 12.692, "c": 21.103}, "minus_measured": {"volume": 2.4, "a": 0.502, "c": -0.222}, "volume_above_measured_percent": 7.3, "vCPU_hours": 2.0, "longest_run": "Our DFT code, r²SCAN0 relaxation (48 atoms, 4 k-points, 4 steps): 99 s on 32 vCPUs (AMD EPYC)"}, {"method": "r²SCANh", "program": "our DFT code", "values": {"volume": 35.61, "a": 12.714, "c": 21.15}, "minus_measured": {"volume": 2.6, "a": 0.524, "c": -0.175}, "volume_above_measured_percent": 7.9, "vCPU_hours": 2.2, "longest_run": "Our DFT code, r²SCANh relaxation (48 atoms, 4 k-points, 4 steps): 1.9 min on 32 vCPUs (Intel Xeon)"}]}, "notes_on_the_results": {"notes_on_several_methods": [{"methods": ["AM05", "BLYP", "PBE", "revPBE", "RPBE", "revTPSS", "B3LYP", "HSE06", "PBE0"], "note": "Its relaxation moved far from the starting structure, so its bonding may differ from the real crystal's."}]}}